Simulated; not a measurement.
{"formula": "CdCr2Se4", "space_group": "Fd-3m", "property": "stiffness", "units": {"bulk modulus": "GPa"}, "notes": ["Crystals usually soften as they warm, so a modulus that is measured at room temperature tends to lie below the true one at 0 K.", "The starting structure is a measured one from the Crystallography Open Database, with 14 atoms in the primitive cell.", "The ground states with a U are in PBE+U (U = 2.8 eV on Cr).", "Each ground state has the lowest of a few collinear magnetic orders, which needn't be the real crystal's.", "A method without structure_from relaxed the crystal itself. Its time sums all of its runs on this crystal, with any search of magnetic orders. A method with structure_from starts from that ground state, whose runs its time leaves out, and so does one with relaxed_again_from, which then relaxes the crystal by its own method. Runs on elements and free atoms, which many crystals share, are mostly left out too. Machines differ, so like runs' times can differ severalfold. K-points are counted before symmetry."], "caution": "Some of these results are doubtful; see the notes after them.", "measured": [{"quantity": "bulk modulus", "value": 81, "conditions": "at 300 K, by x-ray diffraction under pressure, on a powder", "source": "Efthimiopoulos et al., Physical Review B, 2016"}], "calculated": {"learned potentials": [{"method": "PET-OMat, Reuss's bound at 300 K, on a structure that the potential relaxed and DFT didn't", "program": "the learned potential PET-OMat", "relaxed_again_from": "r²SCAN", "calculation": "quasi-harmonic phonons in a learned potential", "values": {"bulk modulus": 61.9}, "details": {"bulk modulus": "and 66.0 at 0 K without vibrations"}, "minus_measured": {"bulk modulus": -19.1}, "vCPU_hours": 0.087, "longest_run": "The learned potential PET-OMat, relaxation, and quasi-harmonic phonons in supercells (14-atom unit cell): 69 s on 4 vCPUs (AMD EPYC)"}], "the local density approximation": [{"method": "LDA", "program": "our DFT code", "structure_from": "LDA", "calculation": "small strains", "magnetic_order_of_its_ground_state": "ferromagnetic", "notes": ["The ground state's runs didn't search the filling of the open d or f shell, so a state of lower energy, perhaps with a gap, may have been missed."], "values": {"bulk modulus": 83.0}, "minus_measured": {"bulk modulus": 2.0}, "vCPU_hours": 1.2, "longest_run": "Our DFT code, LDA relaxation in a fixed cell for the elastic constants (14 atoms, 9×9×9 k-mesh, spin-polarised, 4 steps): 2.8 min on 16 vCPUs (Intel Xeon)"}], "GGAs": [{"method": "AM05", "program": "VASP 6.6.1", "structure_from": "AM05", "calculation": "small strains", "magnetic_order_of_its_ground_state": "ferromagnetic", "values": {"bulk modulus": 72.0}, "minus_measured": {"bulk modulus": -9.0}}, {"method": "BLYP", "program": "our DFT code", "structure_from": "BLYP", "calculation": "small strains", "magnetic_order_of_its_ground_state": "ferromagnetic", "values": {"bulk modulus": 57.3}, "minus_measured": {"bulk modulus": -23.7}, "vCPU_hours": 1.5, "longest_run": "Our DFT code, BLYP relaxation in a fixed cell for the elastic constants (14 atoms, 9×9×9 k-mesh, spin-polarised, 4 steps): 3.6 min on 16 vCPUs (Intel Xeon)"}, {"method": "PBE", "program": "our DFT code", "structure_from": "PBE", "calculation": "small strains", "magnetic_order_of_its_ground_state": "ferromagnetic", "values": {"bulk modulus": 66.3}, "minus_measured": {"bulk modulus": -14.7}, "vCPU_hours": 1.0, "longest_run": "Our DFT code, PBE relaxation in a fixed cell for the elastic constants (14 atoms, 9×9×9 k-mesh, spin-polarised, 4 steps): 1.9 min on 16 vCPUs (AMD EPYC)"}, {"method": "PBEsol", "program": "our DFT code", "structure_from": "PBEsol", "calculation": "small strains", "magnetic_order_of_its_ground_state": "ferromagnetic", "values": {"bulk modulus": 75.7}, "minus_measured": {"bulk modulus": -5.3}, "vCPU_hours": 1.2, "longest_run": "Our DFT code, PBEsol relaxation in a fixed cell for the elastic constants (14 atoms, 9×9×9 k-mesh, spin-polarised, 4 steps): 2.6 min on 16 vCPUs (Intel Xeon)"}, {"method": "PBEsol, Reuss's bound at 300 K, on the crystal relaxed again in that", "program": "Our DFT code; the learned potential PET-OMat", "relaxed_again_from": "r²SCAN", "calculation": "quasi-harmonic phonons", "magnetic_order_of_its_ground_state": "ferromagnetic", "notes": ["Learned potentials only chose its wavevectors and screened its stability."], "values": {"bulk modulus": 72.9}, "details": {"bulk modulus": "and 75.6 at 0 K without vibrations"}, "minus_measured": {"bulk modulus": -8.1}, "vCPU_hours": 115, "longest_run": "Our DFT code, PBEsol single point (56 atoms, 3×3×3 k-mesh, spin-polarised): 21 min on 16 vCPUs (Intel Xeon)"}, {"method": "revPBE", "program": "our DFT code", "structure_from": "revPBE", "calculation": "small strains", "magnetic_order_of_its_ground_state": "ferromagnetic", "values": {"bulk modulus": 60.7}, "minus_measured": {"bulk modulus": -20.3}, "vCPU_hours": 1.2, "longest_run": "Our DFT code, revPBE relaxation in a fixed cell for the elastic constants (14 atoms, 6×6×6 k-mesh, spin-polarised, 4 steps): 2.8 min on 16 vCPUs (Intel Xeon)"}, {"method": "RPBE", "program": "our DFT code", "structure_from": "RPBE", "calculation": "small strains", "magnetic_order_of_its_ground_state": "ferromagnetic", "values": {"bulk modulus": 58.8}, "minus_measured": {"bulk modulus": -22.2}, "vCPU_hours": 1.7, "longest_run": "Our DFT code, RPBE relaxation in a fixed cell for the elastic constants (14 atoms, 6×6×6 k-mesh, spin-polarised, 4 steps): 3.2 min on 16 vCPUs (Intel Xeon)"}], "GGAs with dispersion forces": [{"method": "BEEF-vdW", "program": "VASP 6.6.1", "structure_from": "BEEF-vdW", "calculation": "small strains", "magnetic_order_of_its_ground_state": "ferromagnetic", "values": {"bulk modulus": 60.4}, "minus_measured": {"bulk modulus": -20.6}}, {"method": "optB86b-vdW", "program": "VASP 6.6.1", "structure_from": "optB86b-vdW", "calculation": "small strains", "magnetic_order_of_its_ground_state": "ferromagnetic", "values": {"bulk modulus": 71.3}, "minus_measured": {"bulk modulus": -9.7}}, {"method": "optB88-vdW", "program": "VASP 6.6.1", "structure_from": "optB88-vdW", "calculation": "small strains", "magnetic_order_of_its_ground_state": "ferromagnetic", "values": {"bulk modulus": 68.7}, "minus_measured": {"bulk modulus": -12.3}}, {"method": "PBE+D3", "program": "our DFT code", "structure_from": "PBE+D3", "calculation": "small strains", "magnetic_order_of_its_ground_state": "ferromagnetic", "caution": "Some of these results are doubtful; see the notes after them.", "values": {"bulk modulus": 74.9}, "minus_measured": {"bulk modulus": -6.1}, "vCPU_hours": 1.6, "longest_run": "Our DFT code, PBE+D3 relaxation in a fixed cell for the elastic constants (14 atoms, 9×9×9 k-mesh, spin-polarised, 4 steps): 4.0 min on 16 vCPUs (Intel Xeon)"}, {"method": "rev-vdW-DF2", "program": "VASP 6.6.1", "structure_from": "rev-vdW-DF2", "calculation": "small strains", "magnetic_order_of_its_ground_state": "ferromagnetic", "values": {"bulk modulus": 70.5}, "minus_measured": {"bulk modulus": -10.5}}, {"method": "revPBE+D3", "program": "our DFT code", "structure_from": "revPBE+D3", "calculation": "small strains", "magnetic_order_of_its_ground_state": "ferromagnetic", "caution": "Some of these results are doubtful; see the notes after them.", "values": {"bulk modulus": 77.7}, "minus_measured": {"bulk modulus": -3.3}, "vCPU_hours": 1.9, "longest_run": "Our DFT code, revPBE+D3 relaxation in a fixed cell for the elastic constants (14 atoms, 9×9×9 k-mesh, spin-polarised, 4 steps): 3.9 min on 16 vCPUs (Intel Xeon)"}, {"method": "rVV10", "program": "VASP 6.6.1", "structure_from": "rVV10", "calculation": "small strains", "magnetic_order_of_its_ground_state": "ferromagnetic", "values": {"bulk modulus": 67.2}, "minus_measured": {"bulk modulus": -13.8}}, {"method": "vdW-DF-cx", "program": "VASP 6.6.1", "structure_from": "vdW-DF-cx", "calculation": "small strains", "magnetic_order_of_its_ground_state": "ferromagnetic", "values": {"bulk modulus": 73.3}, "minus_measured": {"bulk modulus": -7.7}}, {"method": "vdW-DF2", "program": "VASP 6.6.1", "structure_from": "vdW-DF2", "calculation": "small strains", "magnetic_order_of_its_ground_state": "ferromagnetic", "values": {"bulk modulus": 56.2}, "minus_measured": {"bulk modulus": -24.8}}, {"method": "vdW-DF3-opt2", "program": "VASP 6.6.1", "structure_from": "vdW-DF3-opt2", "calculation": "small strains", "magnetic_order_of_its_ground_state": "ferromagnetic", "values": {"bulk modulus": 71.9}, "minus_measured": {"bulk modulus": -9.1}}], "meta-GGAs": [{"method": "LAK", "program": "VASP 6.6.1", "structure_from": "LAK", "calculation": "small strains", "magnetic_order_of_its_ground_state": "ferromagnetic", "values": {"bulk modulus": 67.9}, "minus_measured": {"bulk modulus": -13.1}}, {"method": "MS2", "program": "VASP 6.6.1", "structure_from": "MS2", "calculation": "small strains", "magnetic_order_of_its_ground_state": "ferromagnetic", "values": {"bulk modulus": 74.8}, "minus_measured": {"bulk modulus": -6.2}}, {"method": "revTPSS", "program": "VASP 6.6.1", "structure_from": "revTPSS", "calculation": "small strains", "magnetic_order_of_its_ground_state": "ferromagnetic", "caution": "Some of these results are doubtful; see the notes after them.", "values": {"bulk modulus": 71.2}, "minus_measured": {"bulk modulus": -9.8}, "notes_on_the_results": {"notes": ["The constants are rough, as the moments change abruptly under strain."]}}, {"method": "r²SCAN", "program": "our DFT code", "structure_from": "r²SCAN", "calculation": "small strains", "magnetic_order_of_its_ground_state": "ferromagnetic", "values": {"bulk modulus": 73.1}, "minus_measured": {"bulk modulus": -7.9}, "vCPU_hours": 3.4, "longest_run": "Our DFT code, r²SCAN relaxation in a fixed cell for the elastic constants (14 atoms, 6×6×6 k-mesh, spin-polarised, 4 steps): 6.9 min on 16 vCPUs (Intel Xeon)"}, {"method": "r²SCAN", "program": "VASP 6.6.1", "structure_from": "r²SCAN", "calculation": "small strains", "magnetic_order_of_its_ground_state": "ferromagnetic", "values": {"bulk modulus": 73.6}, "minus_measured": {"bulk modulus": -7.4}}, {"method": "r²SCAN+D3", "program": "our DFT code", "structure_from": "r²SCAN+D3", "calculation": "small strains", "magnetic_order_of_its_ground_state": "ferromagnetic", "caution": "Some of these results are doubtful; see the notes after them.", "values": {"bulk modulus": 76.7}, "minus_measured": {"bulk modulus": -4.3}, "vCPU_hours": 1.6, "longest_run": "Our DFT code, r²SCAN+D3 relaxation in a fixed cell for the elastic constants (14 atoms, 6×6×6 k-mesh, spin-polarised, 4 steps): 3.1 min on 16 vCPUs (Intel Xeon)"}, {"method": "r²SCAN+D4", "program": "our DFT code", "structure_from": "r²SCAN+D4", "calculation": "small strains", "magnetic_order_of_its_ground_state": "ferromagnetic", "values": {"bulk modulus": 75.8}, "minus_measured": {"bulk modulus": -5.2}, "vCPU_hours": 3.9, "longest_run": "Our DFT code, r²SCAN+D4 relaxation in a fixed cell for the elastic constants (14 atoms, 6×6×6 k-mesh, spin-polarised, 4 steps): 7.1 min on 16 vCPUs (Intel Xeon)"}, {"method": "r²SCAN+rVV10", "program": "our DFT code", "structure_from": "r²SCAN+rVV10", "calculation": "small strains", "magnetic_order_of_its_ground_state": "ferromagnetic", "values": {"bulk modulus": 76.5}, "minus_measured": {"bulk modulus": -4.5}, "vCPU_hours": 3.5, "longest_run": "Our DFT code, r²SCAN+rVV10 relaxation in a fixed cell for the elastic constants (14 atoms, 6×6×6 k-mesh, spin-polarised, 4 steps): 6.2 min on 16 vCPUs (Intel Xeon)"}, {"method": "r²SCAN, Reuss's bound at 300 K", "program": "Our DFT code; the learned potential PET-OMat", "structure_from": "r²SCAN", "calculation": "quasi-harmonic phonons", "magnetic_order_of_its_ground_state": "ferromagnetic", "notes": ["Learned potentials only chose its wavevectors and screened its stability."], "values": {"bulk modulus": 70.7}, "details": {"bulk modulus": "and 73.2 at 0 K without vibrations"}, "minus_measured": {"bulk modulus": -10.3}, "vCPU_hours": 401, "longest_run": "Our DFT code, r²SCAN single point (56 atoms, 48 k-points, spin-polarised): 1.7 h on 16 vCPUs (AMD EPYC)"}], "functionals with a Hubbard U": [{"method": "PBE+U", "program": "our DFT code", "structure_from": "PBE+U", "calculation": "small strains", "magnetic_order_of_its_ground_state": "ferromagnetic", "values": {"bulk modulus": 60.8}, "minus_measured": {"bulk modulus": -20.2}, "vCPU_hours": 3.1, "longest_run": "Our DFT code, PBE+U relaxation in a fixed cell for the elastic constants (14 atoms, 9×9×9 k-mesh, spin-polarised, 4 steps): 5.4 min on 16 vCPUs (Intel Xeon)"}], "hybrid functionals": [{"method": "B3LYP", "program": "our DFT code", "structure_from": "B3LYP", "calculation": "small strains in a hybrid", "magnetic_order_of_its_ground_state": "ferromagnetic", "caution": "Some of these results are doubtful; see the notes after them.", "values": {"bulk modulus": 65.1}, "minus_measured": {"bulk modulus": -15.9}, "vCPU_hours": 4.4, "longest_run": "Our DFT code, B3LYP relaxation in a fixed cell for the elastic constants (14 atoms, 3×3×3 k-mesh, spin-polarised, 5 steps): 8.1 min on 16 vCPUs (AMD EPYC)", "notes_on_the_results": {"notes": ["Our DFT code strained the relaxed crystal in B3LYP. Its stresses aren't corrected for its coarse k-mesh, since r²SCAN may not hold this insulator's state."]}}, {"method": "HSE06", "program": "our DFT code", "structure_from": "HSE06", "calculation": "small strains in HSE06", "magnetic_order_of_its_ground_state": "ferromagnetic", "notes": ["Our DFT code strained the relaxed crystal in HSE06. Its stresses aren't corrected for its coarse k-mesh, since r²SCAN may not hold this insulator's state."], "values": {"bulk modulus": 72.6}, "minus_measured": {"bulk modulus": -8.4}, "vCPU_hours": 7.0, "longest_run": "Our DFT code, HSE06 relaxation in a fixed cell for the elastic constants (14 atoms, 3×3×3 k-mesh, spin-polarised, 5 steps): 14 min on 16 vCPUs (AMD EPYC)"}, {"method": "HSE06+D3", "program": "our DFT code", "structure_from": "HSE06+D3", "calculation": "small strains in HSE06", "magnetic_order_of_its_ground_state": "ferromagnetic", "notes": ["Our DFT code strained the relaxed crystal in HSE06+D3. Its stresses aren't corrected for its coarse k-mesh, since r²SCAN may not hold this insulator's state."], "caution": "Some of these results are doubtful; see the notes after them.", "values": {"bulk modulus": 82.6}, "minus_measured": {"bulk modulus": 1.6}, "vCPU_hours": 6.3, "longest_run": "Our DFT code, HSE06+D3 relaxation in a fixed cell for the elastic constants (14 atoms, 3×3×3 k-mesh, spin-polarised, 5 steps): 16 min on 16 vCPUs (AMD EPYC)"}, {"method": "HSEsol", "program": "our DFT code", "structure_from": "HSEsol", "calculation": "small strains in a hybrid", "magnetic_order_of_its_ground_state": "ferromagnetic", "caution": "Some of these results are doubtful; see the notes after them.", "values": {"bulk modulus": 79.0}, "minus_measured": {"bulk modulus": -2.0}, "vCPU_hours": 7.7, "longest_run": "Our DFT code, HSEsol relaxation in a fixed cell for the elastic constants (14 atoms, 3×3×3 k-mesh, spin-polarised, 5 steps): 15 min on 16 vCPUs (Intel Xeon)", "notes_on_the_results": {"notes": ["Our DFT code strained the relaxed crystal in HSEsol. Its stresses aren't corrected for its coarse k-mesh, since r²SCAN may not hold this insulator's state."]}}, {"method": "PBE0", "program": "our DFT code", "structure_from": "PBE0", "calculation": "small strains in a hybrid", "magnetic_order_of_its_ground_state": "ferromagnetic", "notes": ["Our DFT code strained the relaxed crystal in PBE0. Its stresses aren't corrected for its coarse k-mesh, since r²SCAN may not hold this insulator's state."], "values": {"bulk modulus": 73.5}, "minus_measured": {"bulk modulus": -7.5}, "vCPU_hours": 6.6, "longest_run": "Our DFT code, PBE0 relaxation in a fixed cell for the elastic constants (14 atoms, 3×3×3 k-mesh, spin-polarised, 5 steps): 13 min on 16 vCPUs (AMD EPYC)"}, {"method": "r²SCAN0", "program": "our DFT code", "structure_from": "r²SCAN0", "calculation": "small strains in a hybrid", "magnetic_order_of_its_ground_state": "ferromagnetic", "caution": "Some of these results are doubtful; see the notes after them.", "values": {"bulk modulus": 77.1}, "minus_measured": {"bulk modulus": -3.9}, "vCPU_hours": 4.8, "longest_run": "Our DFT code, r²SCAN0 relaxation in a fixed cell for the elastic constants (14 atoms, 3×3×3 k-mesh, spin-polarised, 5 steps): 8.5 min on 16 vCPUs (AMD EPYC)", "notes_on_the_results": {"notes": ["Our DFT code strained the relaxed crystal in r²SCAN0. Its stresses aren't corrected for its coarse k-mesh, since r²SCAN may not hold this insulator's state."]}}, {"method": "r²SCANh", "program": "our DFT code", "structure_from": "r²SCANh", "calculation": "small strains in a hybrid", "magnetic_order_of_its_ground_state": "ferromagnetic", "notes": ["Our DFT code strained the relaxed crystal in r²SCANh. Its stresses aren't corrected for its coarse k-mesh, since r²SCAN may not hold this insulator's state."], "values": {"bulk modulus": 74.9}, "minus_measured": {"bulk modulus": -6.1}, "vCPU_hours": 5.6, "longest_run": "Our DFT code, r²SCANh relaxation in a fixed cell for the elastic constants (14 atoms, 3×3×3 k-mesh, spin-polarised, 5 steps): 9.0 min on 16 vCPUs (Intel Xeon)"}]}, "without_a_value": [{"methods": ["AFQMC on the volume, on r²SCAN in our DFT code"], "why": "Our set-up doesn't run it: As it's set up here, AFQMC walks closed shells at one k-point, so it takes only an insulator without moments, and this crystal isn't one."}, {"methods": ["quasi-harmonic phonons in a learned potential (potential: PET-MAD), on r²SCAN in our DFT code"], "why": "Our set-up doesn't run it: PET-MAD learned from calculations without spin."}, {"methods": ["quasi-harmonic phonons in a learned potential (potential: PET-OMAD), on r²SCAN in our DFT code"], "why": "Our set-up doesn't run it: PET-OMAD learned from calculations without spin."}, {"methods": ["small strains, on SCAN in VASP"], "why": "It ran, and gave no value of this that we count. Its report says: Stiffness: no reliable result. A strained cell lies 0.2 meV per atom lower than it would if its stress were linear in the strain, so the stresses give no reliable elastic constants. That can happen where a strain lets an open shell's orbitals or spins settle into another state, or where the crystal is near an instability."}, {"methods": ["small strains, on OFR2 in VASP"], "why": "It ran, and gave no value of this that we count. Its report says: Stiffness: no reliable result. A strained cell lies 0.4 meV per atom lower than it would if its stress were linear in the strain, so the stresses give no reliable elastic constants. That can happen where a strain lets an open shell's orbitals or spins settle into another state, or where the crystal is near an instability."}, {"methods": ["the RPA on the bulk modulus, on r²SCAN in our DFT code"], "why": "Our set-up doesn't run it: For the magnetic cell of this crystal, with 14 atoms in 316 Å³, one of the RPA's runs could outlast the 20 hours on 32 vCPUs that a run is given here. The time also goes by a cell's electrons and its symmetry, and is longer for a metal, a magnet or a narrow gap, which take a finer k-mesh here."}], "notes_on_the_results": {"notes_on_several_methods": [{"methods": ["PBE+D3", "revPBE+D3", "r²SCAN+D3", "HSE06+D3"], "note": "D3's coefficients change steeply with this crystal's size, which may have given it a false cell, energy, modulus or magnetic order."}]}}